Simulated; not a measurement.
{"formula": "RhAs3", "space_group": "Im-3", "property": "cell", "units": {"volume": "Å³ per atom", "a": "Å"}, "notes": ["The measured volume is a single paper's, mostly at room temperature, and other papers' can differ from it by 1 or 2%.", "A calculated cell leaves out zero-point and thermal expansion, unless its method names them.", "The starting structure is a measured one from the Crystallography Open Database, with 16 atoms in the primitive cell.", "A method without structure_from relaxed the crystal itself. Its time sums all of its runs on this crystal, with any search of magnetic orders. A method with structure_from starts from that ground state, whose runs its time leaves out, and so does one with relaxed_again_from, which then relaxes the crystal by its own method. Runs on elements and free atoms, which many crystals share, are mostly left out too. Machines differ, so like runs' times can differ severalfold. K-points are counted before symmetry."], "measured": [{"quantity": "volume", "value": 18.86, "conditions": "at an unlisted temperature", "source": "Acta Chemica Scandinavica A 28, 99, 1974; COD 9015095"}, {"quantity": "a", "value": 8.451, "conditions": "at an unlisted temperature", "source": "Acta Chemica Scandinavica A 28, 99, 1974; COD 9015095"}], "calculated": {"the local density approximation": [{"method": "LDA", "program": "our DFT code", "values": {"volume": 18.52, "a": 8.4}, "minus_measured": {"volume": -0.34, "a": -0.051}, "volume_above_measured_percent": -1.8, "vCPU_hours": 0.14, "longest_run": "Our DFT code, LDA single point with band energies (16 atoms, 6×6×6 k-mesh, bands at 151 k-points): 16 s on 16 vCPUs (AMD EPYC)"}], "GGAs": [{"method": "AM05", "program": "VASP 6.6.1", "values": {"volume": 18.83, "a": 8.446}, "minus_measured": {"volume": -0.03, "a": -0.005}, "volume_above_measured_percent": -0.2}, {"method": "BLYP", "program": "our DFT code", "values": {"volume": 20.87, "a": 8.74}, "minus_measured": {"volume": 2.01, "a": 0.289}, "volume_above_measured_percent": 10.6, "vCPU_hours": 0.24, "longest_run": "Our DFT code, BLYP single point with band energies (16 atoms, 6×6×6 k-mesh, bands at 152 k-points): 24 s on 16 vCPUs (Intel Xeon)"}, {"method": "PBE", "program": "our DFT code", "values": {"volume": 19.63, "a": 8.565}, "minus_measured": {"volume": 0.77, "a": 0.114}, "volume_above_measured_percent": 4.1, "vCPU_hours": 0.23, "longest_run": "Our DFT code, PBE single point with band energies (16 atoms, 6×6×6 k-mesh, bands at 151 k-points): 20 s on 16 vCPUs (Intel Xeon)"}, {"method": "PBEsol", "program": "our DFT code", "values": {"volume": 18.89, "a": 8.455}, "minus_measured": {"volume": 0.03, "a": 0.004}, "volume_above_measured_percent": 0.2, "vCPU_hours": 0.16, "longest_run": "Our DFT code, PBEsol single point with band energies (16 atoms, 6×6×6 k-mesh, bands at 151 k-points): 22 s on 16 vCPUs (AMD EPYC)"}, {"method": "revPBE", "program": "our DFT code", "values": {"volume": 19.91, "a": 8.604}, "minus_measured": {"volume": 1.05, "a": 0.153}, "volume_above_measured_percent": 5.5, "vCPU_hours": 0.2, "longest_run": "Our DFT code, revPBE single point with band energies (16 atoms, 6×6×6 k-mesh, bands at 151 k-points): 22 s on 16 vCPUs (Intel Xeon)"}, {"method": "RPBE", "program": "our DFT code", "values": {"volume": 20.01, "a": 8.62}, "minus_measured": {"volume": 1.15, "a": 0.169}, "volume_above_measured_percent": 6.1, "vCPU_hours": 0.2, "longest_run": "Our DFT code, RPBE single point with band energies (16 atoms, 6×6×6 k-mesh, bands at 151 k-points): 22 s on 16 vCPUs (Intel Xeon)"}, {"method": "PBEsol, at 300 K with vibrations, on the crystal relaxed again in that", "program": "Our DFT code; the learned potential PET-OMAD; the learned potential PET-MAD; the learned potential PET-OMat", "relaxed_again_from": "r²SCAN", "calculation": "quasi-harmonic phonons", "notes": ["Learned potentials only chose its wavevectors and screened its stability."], "values": {"volume": 19.03}, "details": {"volume": "and 18.89 without them"}, "minus_measured": {"volume": 0.17}, "vCPU_hours": 1.4, "longest_run": "Our DFT code, PBEsol single point (32 atoms, 48 k-points): 45 s on 16 vCPUs (AMD EPYC)"}], "GGAs with dispersion forces": [{"method": "BEEF-vdW", "program": "VASP 6.6.1", "values": {"volume": 20.04, "a": 8.623}, "minus_measured": {"volume": 1.18, "a": 0.172}, "volume_above_measured_percent": 6.2}, {"method": "optB86b-vdW", "program": "VASP 6.6.1", "values": {"volume": 19.31, "a": 8.518}, "minus_measured": {"volume": 0.45, "a": 0.067}, "volume_above_measured_percent": 2.4}, {"method": "optB88-vdW", "program": "VASP 6.6.1", "values": {"volume": 19.74, "a": 8.58}, "minus_measured": {"volume": 0.88, "a": 0.129}, "volume_above_measured_percent": 4.6}, {"method": "PBE+D3", "program": "our DFT code", "values": {"volume": 19.01, "a": 8.473}, "minus_measured": {"volume": 0.15, "a": 0.022}, "volume_above_measured_percent": 0.8, "vCPU_hours": 0.16, "longest_run": "Our DFT code, PBE+D3 single point with band energies (16 atoms, 6×6×6 k-mesh, bands at 151 k-points): 23 s on 16 vCPUs (Intel Xeon)"}, {"method": "rev-vdW-DF2", "program": "VASP 6.6.1", "values": {"volume": 19.41, "a": 8.532}, "minus_measured": {"volume": 0.55, "a": 0.081}, "volume_above_measured_percent": 2.9}, {"method": "revPBE+D3", "program": "our DFT code", "values": {"volume": 18.7, "a": 8.427}, "minus_measured": {"volume": -0.16, "a": -0.024}, "volume_above_measured_percent": -0.8, "vCPU_hours": 0.22, "longest_run": "Our DFT code, revPBE+D3 single point with band energies (16 atoms, 6×6×6 k-mesh, bands at 152 k-points): 34 s on 16 vCPUs (Intel Xeon)"}, {"method": "rVV10", "program": "VASP 6.6.1", "values": {"volume": 20.35, "a": 8.668}, "minus_measured": {"volume": 1.49, "a": 0.217}, "volume_above_measured_percent": 7.9}, {"method": "vdW-DF-cx", "program": "VASP 6.6.1", "values": {"volume": 19.03, "a": 8.476}, "minus_measured": {"volume": 0.17, "a": 0.025}, "volume_above_measured_percent": 0.9}, {"method": "vdW-DF2", "program": "VASP 6.6.1", "values": {"volume": 21.85, "a": 8.875}, "minus_measured": {"volume": 2.99, "a": 0.424}, "volume_above_measured_percent": 15.8}, {"method": "vdW-DF3-opt2", "program": "VASP 6.6.1", "values": {"volume": 19.37, "a": 8.526}, "minus_measured": {"volume": 0.51, "a": 0.075}, "volume_above_measured_percent": 2.7}], "meta-GGAs": [{"method": "LAK", "program": "VASP 6.6.1", "values": {"volume": 20.09, "a": 8.631}, "minus_measured": {"volume": 1.23, "a": 0.18}, "volume_above_measured_percent": 6.5}, {"method": "MS2", "program": "VASP 6.6.1", "values": {"volume": 18.77, "a": 8.437}, "minus_measured": {"volume": -0.09, "a": -0.014}, "volume_above_measured_percent": -0.5}, {"method": "OFR2", "program": "VASP 6.6.1", "values": {"volume": 18.97, "a": 8.467}, "minus_measured": {"volume": 0.11, "a": 0.016}, "volume_above_measured_percent": 0.6}, {"method": "revTPSS", "program": "VASP 6.6.1", "values": {"volume": 19.0, "a": 8.472}, "minus_measured": {"volume": 0.14, "a": 0.021}, "volume_above_measured_percent": 0.7}, {"method": "r²SCAN", "program": "our DFT code", "values": {"volume": 19.19, "a": 8.499}, "minus_measured": {"volume": 0.33, "a": 0.048}, "volume_above_measured_percent": 1.7, "vCPU_hours": 0.24, "longest_run": "Our DFT code, r²SCAN single point (16 atoms, 5×5×5 k-mesh, spin-polarised, light settings): 19 s on 4 vCPUs (AMD EPYC)"}, {"method": "r²SCAN", "program": "VASP 6.6.1", "values": {"volume": 19.22, "a": 8.504}, "minus_measured": {"volume": 0.36, "a": 0.053}, "volume_above_measured_percent": 1.9}, {"method": "r²SCAN+D3", "program": "our DFT code", "values": {"volume": 18.91, "a": 8.458}, "minus_measured": {"volume": 0.05, "a": 0.007}, "volume_above_measured_percent": 0.3, "vCPU_hours": 0.26, "longest_run": "Our DFT code, r²SCAN+D3 single point with band energies (16 atoms, 6×6×6 k-mesh, bands at 151 k-points): 24 s on 16 vCPUs (AMD EPYC)"}, {"method": "r²SCAN+D4", "program": "our DFT code", "values": {"volume": 18.98, "a": 8.469}, "minus_measured": {"volume": 0.12, "a": 0.018}, "volume_above_measured_percent": 0.6, "vCPU_hours": 0.22, "longest_run": "Our DFT code, r²SCAN+D4 single point with band energies (16 atoms, 6×6×6 k-mesh, bands at 59 k-points): 17 s on 16 vCPUs (Intel Xeon)"}, {"method": "r²SCAN+rVV10", "program": "our DFT code", "values": {"volume": 19.01, "a": 8.473}, "minus_measured": {"volume": 0.15, "a": 0.022}, "volume_above_measured_percent": 0.8, "vCPU_hours": 0.56, "longest_run": "Our DFT code, r²SCAN+rVV10 single point with band energies (16 atoms, 6×6×6 k-mesh, bands at 151 k-points): 70 s on 16 vCPUs (Intel Xeon)"}, {"method": "SCAN", "program": "VASP 6.6.1", "values": {"volume": 18.91, "a": 8.458}, "minus_measured": {"volume": 0.05, "a": 0.007}, "volume_above_measured_percent": 0.3}, {"method": "r²SCAN, at 300 K with vibrations", "program": "Our DFT code; the learned potential PET-OMAD; the learned potential PET-MAD; the learned potential PET-OMat", "structure_from": "r²SCAN", "calculation": "quasi-harmonic phonons", "notes": ["Learned potentials only chose its wavevectors and screened its stability."], "values": {"volume": 19.33}, "details": {"volume": "and 19.19 without them"}, "minus_measured": {"volume": 0.47}, "vCPU_hours": 3.0, "longest_run": "Our DFT code, r²SCAN single point (32 atoms, 48 k-points): 2.4 min on 16 vCPUs (Intel Xeon)"}], "hybrid functionals": [{"method": "B3LYP", "program": "our DFT code", "values": {"volume": 19.95, "a": 8.611}, "minus_measured": {"volume": 1.09, "a": 0.16}, "volume_above_measured_percent": 5.8, "vCPU_hours": 3.4, "longest_run": "Our DFT code, B3LYP relaxation (16 atoms, 32 k-points, 4 steps): 6.4 min on 16 vCPUs (Intel Xeon)"}, {"method": "HSE06", "program": "our DFT code", "values": {"volume": 18.89, "a": 8.455}, "minus_measured": {"volume": 0.03, "a": 0.004}, "volume_above_measured_percent": 0.1, "vCPU_hours": 4.2, "longest_run": "Our DFT code, HSE06 relaxation (16 atoms, 32 k-points, 4 steps): 5.6 min on 16 vCPUs (Intel Xeon)"}, {"method": "HSE06+D3", "program": "our DFT code", "values": {"volume": 18.21, "a": 8.353}, "minus_measured": {"volume": -0.65, "a": -0.098}, "volume_above_measured_percent": -3.4, "vCPU_hours": 2.6, "longest_run": "Our DFT code, HSE06+D3 relaxation (16 atoms, 4×4×4 k-mesh, 5 steps): 2.5 min on 16 vCPUs (AMD EPYC)"}, {"method": "HSEsol", "program": "our DFT code", "values": {"volume": 18.47, "a": 8.391}, "minus_measured": {"volume": -0.39, "a": -0.06}, "volume_above_measured_percent": -2.1, "vCPU_hours": 6.1, "longest_run": "Our DFT code, HSEsol relaxation (16 atoms, 32 k-points, 5 steps): 6.0 min on 16 vCPUs (Intel Xeon)"}, {"method": "PBE0", "program": "our DFT code", "values": {"volume": 18.86, "a": 8.451}, "minus_measured": {"volume": 0.0, "a": 0.0}, "volume_above_measured_percent": 0.0, "vCPU_hours": 3.3, "longest_run": "Our DFT code, PBE0 single point (16 atoms, 32 k-points, spin-polarised): 2.4 min on 16 vCPUs (AMD EPYC)"}, {"method": "r²SCAN0", "program": "our DFT code", "values": {"volume": 18.65, "a": 8.419}, "minus_measured": {"volume": -0.21, "a": -0.032}, "volume_above_measured_percent": -1.1, "vCPU_hours": 3.3, "longest_run": "Our DFT code, r²SCAN0 single point (16 atoms, 32 k-points, spin-polarised): 3.1 min on 16 vCPUs (AMD EPYC)"}, {"method": "r²SCANh", "program": "our DFT code", "values": {"volume": 18.97, "a": 8.467}, "minus_measured": {"volume": 0.11, "a": 0.016}, "volume_above_measured_percent": 0.6, "vCPU_hours": 2.4, "longest_run": "Our DFT code, r²SCANh relaxation (16 atoms, 32 k-points, 4 steps): 2.7 min on 16 vCPUs (AMD EPYC)"}]}, "without_a_value": [{"methods": ["AFQMC on the volume, on r²SCAN in our DFT code"], "why": "Our set-up doesn't run it: As it's set up here, AFQMC walks closed shells at one k-point, so it takes only an insulator without moments, and this crystal isn't one."}]}